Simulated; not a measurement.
{"formula": "ZnMn2O4", "space_group": "I4_1/amd", "property": "cell", "units": {"volume": "Å³ per atom", "a": "Å", "c": "Å"}, "notes": ["The measured volume is a single paper's, mostly at room temperature, and other papers' can differ from it by 1 or 2%.", "A calculated cell leaves out zero-point and thermal expansion, unless its method names them.", "The starting structure is a measured one from the Crystallography Open Database, with 14 atoms in the primitive cell.", "The ground states with a U are in r²SCAN+U (U = 1.7 eV on Mn) and PBE+U (U = 3.9 eV on Mn).", "Each ground state has the lowest of a few collinear magnetic orders, which needn't be the real crystal's.", "A method without structure_from relaxed the crystal itself. Its time sums all of its runs on this crystal, with any search of magnetic orders. A method with structure_from starts from that ground state, whose runs its time leaves out, and so does one with relaxed_again_from, which then relaxes the crystal by its own method. Runs on elements and free atoms, which many crystals share, are mostly left out too. Machines differ, so like runs' times can differ severalfold. K-points are counted before symmetry."], "measured": [{"quantity": "volume", "value": 10.8, "conditions": "at an unlisted temperature", "source": "Annales de Chimie, page 301, 1972; COD 9012842"}, {"quantity": "a", "value": 5.722, "conditions": "at an unlisted temperature", "source": "Annales de Chimie, page 301, 1972; COD 9012842"}, {"quantity": "c", "value": 9.236, "conditions": "at an unlisted temperature", "source": "Annales de Chimie, page 301, 1972; COD 9012842"}], "calculated": {"GGAs": [{"method": "AM05", "program": "VASP 6.6.1", "values": {"volume": 10.64, "a": 5.673, "c": 9.262}, "minus_measured": {"volume": -0.16, "a": -0.049, "c": 0.026}, "volume_above_measured_percent": -1.4, "magnetic_order": "antiferromagnetic"}, {"method": "BLYP", "program": "our DFT code", "values": {"volume": 11.49, "a": 5.786, "c": 9.606}, "minus_measured": {"volume": 0.69, "a": 0.064, "c": 0.37}, "volume_above_measured_percent": 6.4, "magnetic_order": "antiferromagnetic", "vCPU_hours": 0.65, "longest_run": "Our DFT code, BLYP single point (28 atoms, 128 k-points, spin-polarised): 44 s on 4 vCPUs (Intel Xeon)"}, {"method": "PBE", "program": "our DFT code", "values": {"volume": 11.09, "a": 5.732, "c": 9.456}, "minus_measured": {"volume": 0.29, "a": 0.01, "c": 0.22}, "volume_above_measured_percent": 2.7, "magnetic_order": "antiferromagnetic", "vCPU_hours": 0.42, "longest_run": "Our DFT code, PBE relaxation (14 atoms, 5×5×5 k-mesh, spin-polarised, 6 steps): 24 s on 4 vCPUs (Intel Xeon)"}, {"method": "PBEsol", "program": "our DFT code", "values": {"volume": 10.57, "a": 5.669, "c": 9.209}, "minus_measured": {"volume": -0.23, "a": -0.053, "c": -0.027}, "volume_above_measured_percent": -2.1, "magnetic_order": "antiferromagnetic", "vCPU_hours": 0.58, "longest_run": "Our DFT code, PBEsol single point (28 atoms, 128 k-points, spin-polarised): 45 s on 4 vCPUs (Intel Xeon)"}, {"method": "revPBE", "program": "our DFT code", "values": {"volume": 11.42, "a": 5.763, "c": 9.632}, "minus_measured": {"volume": 0.62, "a": 0.041, "c": 0.396}, "volume_above_measured_percent": 5.8, "magnetic_order": "antiferromagnetic", "vCPU_hours": 0.4, "longest_run": "Our DFT code, revPBE relaxation (14 atoms, 5×5×5 k-mesh, spin-polarised, 7 steps): 26 s on 4 vCPUs (Intel Xeon)"}, {"method": "RPBE", "program": "our DFT code", "values": {"volume": 11.55, "a": 5.775, "c": 9.697}, "minus_measured": {"volume": 0.75, "a": 0.053, "c": 0.461}, "volume_above_measured_percent": 6.9, "magnetic_order": "antiferromagnetic", "vCPU_hours": 0.44, "longest_run": "Our DFT code, RPBE relaxation (14 atoms, 5×5×5 k-mesh, spin-polarised, 7 steps): 27 s on 4 vCPUs (Intel Xeon)"}], "GGAs with dispersion forces": [{"method": "BEEF-vdW", "program": "VASP 6.6.1", "values": {"volume": 11.34, "a": 5.76, "c": 9.566}, "minus_measured": {"volume": 0.54, "a": 0.038, "c": 0.33}, "volume_above_measured_percent": 5.0, "magnetic_order": "antiferromagnetic"}, {"method": "optB86b-vdW", "program": "VASP 6.6.1", "values": {"volume": 10.78, "a": 5.706, "c": 9.273}, "minus_measured": {"volume": -0.02, "a": -0.016, "c": 0.037}, "volume_above_measured_percent": -0.2, "magnetic_order": "antiferromagnetic"}, {"method": "optB88-vdW", "program": "VASP 6.6.1", "values": {"volume": 10.92, "a": 5.726, "c": 9.322}, "minus_measured": {"volume": 0.12, "a": 0.004, "c": 0.086}, "volume_above_measured_percent": 1.1, "magnetic_order": "antiferromagnetic"}, {"method": "PBE+D3", "program": "our DFT code", "values": {"volume": 10.87, "a": 5.709, "c": 9.338}, "minus_measured": {"volume": 0.07, "a": -0.013, "c": 0.102}, "volume_above_measured_percent": 0.6, "magnetic_order": "antiferromagnetic", "vCPU_hours": 0.46, "longest_run": "Our DFT code, PBE+D3 single point (28 atoms, 54 k-points, spin-polarised, light settings): 27 s on 4 vCPUs (Intel Xeon)"}, {"method": "rev-vdW-DF2", "program": "VASP 6.6.1", "values": {"volume": 10.82, "a": 5.712, "c": 9.285}, "minus_measured": {"volume": 0.02, "a": -0.01, "c": 0.049}, "volume_above_measured_percent": 0.2, "magnetic_order": "antiferromagnetic"}, {"method": "revPBE+D3", "program": "our DFT code", "values": {"volume": 10.94, "a": 5.716, "c": 9.374}, "minus_measured": {"volume": 0.14, "a": -0.006, "c": 0.138}, "volume_above_measured_percent": 1.3, "magnetic_order": "antiferromagnetic", "vCPU_hours": 0.49, "longest_run": "Our DFT code, revPBE+D3 single point (28 atoms, 54 k-points, spin-polarised, light settings): 27 s on 4 vCPUs (Intel Xeon)"}, {"method": "rVV10", "program": "VASP 6.6.1", "values": {"volume": 11.15, "a": 5.761, "c": 9.403}, "minus_measured": {"volume": 0.35, "a": 0.039, "c": 0.167}, "volume_above_measured_percent": 3.2, "magnetic_order": "antiferromagnetic"}, {"method": "vdW-DF-cx", "program": "VASP 6.6.1", "values": {"volume": 10.66, "a": 5.686, "c": 9.235}, "minus_measured": {"volume": -0.14, "a": -0.036, "c": -0.001}, "volume_above_measured_percent": -1.3, "magnetic_order": "antiferromagnetic"}, {"method": "vdW-DF2", "program": "VASP 6.6.1", "values": {"volume": 11.69, "a": 5.835, "c": 9.615}, "minus_measured": {"volume": 0.89, "a": 0.113, "c": 0.379}, "volume_above_measured_percent": 8.3, "magnetic_order": "antiferromagnetic"}, {"method": "vdW-DF3-opt2", "program": "VASP 6.6.1", "values": {"volume": 10.75, "a": 5.705, "c": 9.253}, "minus_measured": {"volume": -0.05, "a": -0.017, "c": 0.017}, "volume_above_measured_percent": -0.4, "magnetic_order": "antiferromagnetic"}], "meta-GGAs": [{"method": "LAK", "program": "VASP 6.6.1", "values": {"volume": 11.11, "a": 5.764, "c": 9.366}, "minus_measured": {"volume": 0.31, "a": 0.042, "c": 0.13}, "volume_above_measured_percent": 2.9, "magnetic_order": "antiferromagnetic"}, {"method": "revTPSS", "program": "VASP 6.6.1", "values": {"volume": 10.83, "a": 5.715, "c": 9.287}, "minus_measured": {"volume": 0.03, "a": -0.007, "c": 0.051}, "volume_above_measured_percent": 0.3, "magnetic_order": "antiferromagnetic"}, {"method": "r²SCAN", "program": "our DFT code", "values": {"volume": 10.75, "a": 5.699, "c": 9.264}, "minus_measured": {"volume": -0.05, "a": -0.023, "c": 0.028}, "volume_above_measured_percent": -0.5, "magnetic_order": "antiferromagnetic", "vCPU_hours": 0.54, "longest_run": "Our DFT code, r²SCAN single point (28 atoms, 36 k-points, spin-polarised, light settings): 24 s on 4 vCPUs (Intel Xeon)"}, {"method": "r²SCAN+D3", "program": "our DFT code", "values": {"volume": 10.66, "a": 5.688, "c": 9.223}, "minus_measured": {"volume": -0.14, "a": -0.034, "c": -0.013}, "volume_above_measured_percent": -1.3, "magnetic_order": "antiferromagnetic", "vCPU_hours": 0.54, "longest_run": "Our DFT code, r²SCAN+D3 single point (28 atoms, 36 k-points, spin-polarised, light settings): 24 s on 4 vCPUs (Intel Xeon)"}, {"method": "r²SCAN+D4", "program": "our DFT code", "values": {"volume": 10.97, "a": 5.705, "c": 9.436}, "minus_measured": {"volume": 0.17, "a": -0.017, "c": 0.2}, "volume_above_measured_percent": 1.6, "magnetic_order": "antiferromagnetic", "vCPU_hours": 0.55, "longest_run": "Our DFT code, r²SCAN+D4 single point (28 atoms, 32 k-points, spin-polarised, light settings): 30 s on 4 vCPUs (Intel Xeon)"}, {"method": "r²SCAN+rVV10", "program": "our DFT code", "values": {"volume": 10.64, "a": 5.687, "c": 9.21}, "minus_measured": {"volume": -0.16, "a": -0.035, "c": -0.026}, "volume_above_measured_percent": -1.5, "magnetic_order": "antiferromagnetic", "vCPU_hours": 0.54, "longest_run": "Our DFT code, r²SCAN+rVV10 single point (28 atoms, 36 k-points, spin-polarised, light settings): 27 s on 4 vCPUs (Intel Xeon)"}, {"method": "SCAN", "program": "VASP 6.6.1", "values": {"volume": 10.68, "a": 5.694, "c": 9.222}, "minus_measured": {"volume": -0.12, "a": -0.028, "c": -0.014}, "volume_above_measured_percent": -1.1, "magnetic_order": "antiferromagnetic"}], "functionals with a Hubbard U": [{"method": "PBE+U", "program": "our DFT code", "values": {"volume": 11.32, "a": 5.789, "c": 9.458}, "minus_measured": {"volume": 0.52, "a": 0.067, "c": 0.222}, "volume_above_measured_percent": 4.8, "magnetic_order": "antiferromagnetic", "vCPU_hours": 0.52, "longest_run": "Our DFT code, PBE+U relaxation (14 atoms, 5×5×5 k-mesh, spin-polarised, 6 steps): 33 s on 4 vCPUs (Intel Xeon)"}, {"method": "r²SCAN+U", "program": "our DFT code", "values": {"volume": 10.83, "a": 5.721, "c": 9.265}, "minus_measured": {"volume": 0.03, "a": -0.001, "c": 0.029}, "volume_above_measured_percent": 0.3, "magnetic_order": "antiferromagnetic", "vCPU_hours": 0.58, "longest_run": "Our DFT code, r²SCAN+U search for the lowest filling of the orbitals (14 atoms, 16 k-points, spin-polarised, light settings): 27 s on 4 vCPUs (Intel Xeon)"}], "hybrid functionals": [{"method": "B3LYP", "program": "our DFT code", "values": {"volume": 11.11, "a": 5.743, "c": 9.434}, "minus_measured": {"volume": 0.31, "a": 0.021, "c": 0.198}, "volume_above_measured_percent": 2.9, "magnetic_order": "antiferromagnetic", "vCPU_hours": 2.2, "longest_run": "Our DFT code, B3LYP relaxation (14 atoms, 32 k-points, spin-polarised, 6 steps): 85 s on 16 vCPUs (Intel Xeon)"}, {"method": "HSE06", "program": "our DFT code", "values": {"volume": 10.81, "a": 5.701, "c": 9.312}, "minus_measured": {"volume": 0.01, "a": -0.021, "c": 0.076}, "volume_above_measured_percent": 0.1, "magnetic_order": "antiferromagnetic", "vCPU_hours": 2.2, "longest_run": "Our DFT code, HSE06 relaxation (14 atoms, 32 k-points, spin-polarised, 5 steps): 90 s on 16 vCPUs (Intel Xeon)"}, {"method": "HSE06+D3", "program": "our DFT code", "values": {"volume": 10.6, "a": 5.675, "c": 9.213}, "minus_measured": {"volume": -0.2, "a": -0.047, "c": -0.023}, "volume_above_measured_percent": -1.9, "magnetic_order": "antiferromagnetic", "vCPU_hours": 1.8, "longest_run": "Our DFT code, HSE06+D3 single point (14 atoms, 32 k-points, spin-polarised): 66 s on 16 vCPUs (AMD EPYC)"}, {"method": "HSEsol", "program": "our DFT code", "values": {"volume": 10.48, "a": 5.655, "c": 9.179}, "minus_measured": {"volume": -0.32, "a": -0.067, "c": -0.057}, "volume_above_measured_percent": -2.9, "magnetic_order": "antiferromagnetic", "vCPU_hours": 3.3, "longest_run": "Our DFT code, HSEsol relaxation (14 atoms, 32 k-points, spin-polarised, 5 steps): 2.8 min on 16 vCPUs (AMD EPYC)"}, {"method": "PBE0", "program": "our DFT code", "values": {"volume": 10.8, "a": 5.699, "c": 9.31}, "minus_measured": {"volume": 0.0, "a": -0.023, "c": 0.074}, "volume_above_measured_percent": 0.0, "magnetic_order": "antiferromagnetic", "vCPU_hours": 2.1, "longest_run": "Our DFT code, PBE0 relaxation (14 atoms, 32 k-points, spin-polarised, 5 steps): 79 s on 16 vCPUs (Intel Xeon)"}, {"method": "r²SCAN0", "program": "our DFT code", "values": {"volume": 10.61, "a": 5.684, "c": 9.195}, "minus_measured": {"volume": -0.19, "a": -0.038, "c": -0.041}, "volume_above_measured_percent": -1.8, "magnetic_order": "antiferromagnetic", "vCPU_hours": 2.2, "longest_run": "Our DFT code, r²SCAN0 relaxation (14 atoms, 32 k-points, spin-polarised, 5 steps): 92 s on 16 vCPUs (AMD EPYC)"}, {"method": "r²SCANh", "program": "our DFT code", "values": {"volume": 10.7, "a": 5.692, "c": 9.243}, "minus_measured": {"volume": -0.1, "a": -0.03, "c": 0.007}, "volume_above_measured_percent": -1.0, "magnetic_order": "antiferromagnetic", "vCPU_hours": 1.7, "longest_run": "Our DFT code, r²SCANh single point (14 atoms, 32 k-points, spin-polarised): 48 s on 16 vCPUs (AMD EPYC)"}]}, "without_a_value": [{"methods": ["r²SCAN-L in VASP"], "why": "Our set-up doesn't run it."}, {"methods": ["OFR2 in VASP"], "why": "Our set-up doesn't run it."}]}